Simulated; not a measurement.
{"formula": "NiSO4", "space_group": "Cmcm", "property": "formation and cohesive energy", "units": {"formation energy": "eV per atom", "cohesive energy": "eV per atom"}, "notes": ["A measured enthalpy of formation is usually for about 298 K, and from the elements in their standard states. It includes zero-point motion and the heat that the compound and its elements take up from 0 K, which a calculated formation energy leaves out.", "The measured volume is a single paper's, mostly at room temperature, and other papers' can differ from it by 1 or 2%.", "The starting structure is a measured one from the Crystallography Open Database, with 12 atoms in the primitive cell.", "The ground states with a U are in r²SCAN+U (U = 2.4 eV on Ni) and PBE+U (U = 6.2 eV on Ni).", "Each ground state has the lowest of a few collinear magnetic orders, which needn't be the real crystal's.", "A method without structure_from relaxed the crystal itself. Its time sums all of its runs on this crystal, with any search of magnetic orders. A method with structure_from starts from that ground state, whose runs its time leaves out, and so does one with relaxed_again_from, which then relaxes the crystal by its own method. Runs on elements and free atoms, which many crystals share, are mostly left out too. Machines differ, so like runs' times can differ severalfold. K-points are counted before symmetry."], "notes_on_several_methods": [{"methods": ["B3LYP", "HSE06", "HSE06+D3", "HSEsol", "PBE0", "r²SCAN0", "r²SCANh"], "note": "Elemental Ni's magnetic order and energy are in doubt, since its d orbitals have several states. In our tests in HSE06, a ferromagnet of lower symmetry lay 0.05 eV per atom below the cubic one that was compared."}], "measured": [{"quantity": "enthalpy of formation", "value": -1.508, "conditions": "at 298 K, taken here to be of the form with space group Cmcm", "source": "assessed by DeKock, Bureau of Mines Information Circular 8910, 1982"}, {"quantity": "cohesive energy", "value": 4.45, "conditions": "as an enthalpy, which we made from the first enthalpy of formation above and the elements' measured enthalpies of atomisation at 298 K", "source": "for the elements, McBride et al., NASA Glenn Coefficients for Calculating Thermodynamic Properties of Individual Species, 2002; Cox et al., CODATA Key Values for Thermodynamics, 1989", "remark": "Vibrations, and the free atoms' spin–orbit coupling, usually put such a value below the cohesive energy that is calculated without them, most of all with light or with heavy elements."}], "calculated": {"learned potentials": [{"method": "PET-OMATPES (a learned potential that was trained on r²SCAN), at its own relaxed structure and not DFT's", "program": "UPET 0.3.1; MACE 0.3.16; ASE 3.30", "values": {"formation energy": -1.39}, "minus_measured": {"formation energy": 0.118}, "vCPU_hours": 0.53, "longest_run": "The learned potentials MACE-MPA-0, PET-MAD, PET-OMat and PET-OMATPES, relaxation in each (32 atoms): 1.9 min on 4 vCPUs (AMD EPYC)"}], "the local density approximation": [{"method": "LDA", "program": "our DFT code", "notes": ["Its PAW files were made for PBE, and in tests two programs' LDA formation energies typically differed by 0.01 eV per atom, and by 0.02 in oxides."], "values": {"formation energy": -1.4}, "minus_measured": {"formation energy": 0.108}, "volume_above_measured_percent": -6.4, "magnetic_order": "antiferromagnetic", "vCPU_hours": 0.61, "longest_run": "Our DFT code, LDA single point with band energies (24 atoms, 160 k-points, bands at 116 k-points, spin-polarised): 41 s on 16 vCPUs (AMD EPYC)"}], "GGAs": [{"method": "BLYP", "program": "our DFT code", "values": {"formation energy": -1.054}, "minus_measured": {"formation energy": 0.454}, "volume_above_measured_percent": 8.3, "magnetic_order": "antiferromagnetic", "vCPU_hours": 0.48, "longest_run": "Our DFT code, BLYP single point (24 atoms, 54 k-points, spin-polarised, light settings): 22 s on 4 vCPUs (Intel Xeon)"}, {"method": "PBE", "program": "VASP 6.6.1", "values": {"formation energy": -1.096}, "minus_measured": {"formation energy": 0.412}, "volume_above_measured_percent": 4.1, "magnetic_order": "antiferromagnetic"}, {"method": "PBE", "program": "our DFT code", "values": {"formation energy": -1.094}, "minus_measured": {"formation energy": 0.414}, "volume_above_measured_percent": 4.2, "magnetic_order": "antiferromagnetic", "vCPU_hours": 0.5, "longest_run": "Our DFT code, PBE single point (24 atoms, 54 k-points, spin-polarised, light settings): 24 s on 4 vCPUs (Intel Xeon)"}, {"method": "PBEsol", "program": "our DFT code", "values": {"formation energy": -1.185}, "minus_measured": {"formation energy": 0.323}, "volume_above_measured_percent": -1.7, "magnetic_order": "antiferromagnetic", "vCPU_hours": 0.6, "longest_run": "Our DFT code, PBEsol single point with band energies (24 atoms, 144 k-points, bands at 116 k-points, spin-polarised): 24 s on 16 vCPUs (Intel Xeon)"}, {"method": "PBEsol", "program": "VASP 6.6.1", "values": {"formation energy": -1.181}, "minus_measured": {"formation energy": 0.327}, "volume_above_measured_percent": -1.6, "magnetic_order": "antiferromagnetic"}, {"method": "revPBE", "program": "our DFT code", "values": {"formation energy": -0.946}, "minus_measured": {"formation energy": 0.562}, "volume_above_measured_percent": 8.3, "magnetic_order": "antiferromagnetic", "vCPU_hours": 0.47, "longest_run": "Our DFT code, revPBE single point with band energies (12 atoms, 320 k-points, bands at 113 k-points, spin-polarised): 22 s on 16 vCPUs (Intel Xeon)"}, {"method": "RPBE", "program": "our DFT code", "values": {"formation energy": -0.943}, "minus_measured": {"formation energy": 0.565}, "volume_above_measured_percent": 9.7, "magnetic_order": "antiferromagnetic", "vCPU_hours": 0.48, "longest_run": "Our DFT code, RPBE single point (24 atoms, 42 k-points, spin-polarised, light settings): 22 s on 4 vCPUs (Intel Xeon)"}], "GGAs with dispersion forces": [{"method": "BEEF-vdW", "program": "VASP 6.6.1", "values": {"formation energy": -1.097}, "minus_measured": {"formation energy": 0.411}, "volume_above_measured_percent": 5.6, "magnetic_order": "antiferromagnetic"}, {"method": "optB86b-vdW", "program": "VASP 6.6.1", "values": {"formation energy": -1.2}, "minus_measured": {"formation energy": 0.308}, "volume_above_measured_percent": -0.7, "magnetic_order": "antiferromagnetic"}, {"method": "optB88-vdW", "program": "VASP 6.6.1", "values": {"formation energy": -1.229}, "minus_measured": {"formation energy": 0.279}, "volume_above_measured_percent": 0.5, "magnetic_order": "antiferromagnetic"}, {"method": "PBE+D3", "program": "our DFT code", "caution": "Some of these results are doubtful; see the notes after them.", "values": {"formation energy": -1.142}, "minus_measured": {"formation energy": 0.366}, "volume_above_measured_percent": 0.9, "magnetic_order": "antiferromagnetic", "vCPU_hours": 0.53, "longest_run": "Our DFT code, PBE+D3 single point (24 atoms, 54 k-points, spin-polarised, light settings): 21 s on 4 vCPUs (Intel Xeon)", "notes_on_the_results": {"notes": ["D3's coefficients change steeply with this crystal's size, which may have given it a false cell, energy, modulus or magnetic order."]}}, {"method": "rev-vdW-DF2", "program": "VASP 6.6.1", "values": {"formation energy": -1.183}, "minus_measured": {"formation energy": 0.325}, "volume_above_measured_percent": -0.2, "magnetic_order": "antiferromagnetic"}, {"method": "revPBE+D3", "program": "our DFT code", "caution": "Some of these results are doubtful; see the notes after them.", "values": {"formation energy": -1.045}, "minus_measured": {"formation energy": 0.463}, "volume_above_measured_percent": 1.0, "magnetic_order": "antiferromagnetic", "vCPU_hours": 0.38, "longest_run": "Our DFT code, revPBE+D3 single point (12 atoms, 320 k-points, spin-polarised): 17 s on 4 vCPUs (Intel Xeon)", "notes_on_the_results": {"notes": ["D3's coefficients change steeply with this crystal's size, which may have given it a false cell, energy, modulus or magnetic order."]}}, {"method": "rVV10", "program": "VASP 6.6.1", "values": {"formation energy": -1.212}, "minus_measured": {"formation energy": 0.296}, "volume_above_measured_percent": 2.4, "magnetic_order": "antiferromagnetic"}, {"method": "vdW-DF-cx", "program": "VASP 6.6.1", "values": {"formation energy": -1.16}, "minus_measured": {"formation energy": 0.348}, "volume_above_measured_percent": -1.6, "magnetic_order": "antiferromagnetic"}, {"method": "vdW-DF2", "program": "VASP 6.6.1", "values": {"formation energy": -1.179}, "minus_measured": {"formation energy": 0.329}, "volume_above_measured_percent": 7.9, "magnetic_order": "antiferromagnetic"}, {"method": "vdW-DF3-opt2", "program": "VASP 6.6.1", "values": {"formation energy": -1.217}, "minus_measured": {"formation energy": 0.291}, "volume_above_measured_percent": -0.9, "magnetic_order": "antiferromagnetic"}, {"method": "BEEF-vdW, with its ensemble's spread", "program": "VASP 6.6.1", "relaxed_again_from": "r²SCAN+U", "magnetic_order_of_its_ground_state": "antiferromagnetic", "uncertainty_of_the_calculation": {"formation energy": 0.15}, "values": {"formation energy": -1.097}, "minus_measured": {"formation energy": 0.411}}], "meta-GGAs": [{"method": "LAK", "program": "VASP 6.6.1", "values": {"formation energy": -1.543}, "minus_measured": {"formation energy": -0.035}, "volume_above_measured_percent": 2.0, "magnetic_order": "antiferromagnetic"}, {"method": "MS2", "program": "VASP 6.6.1", "values": {"formation energy": -1.309}, "minus_measured": {"formation energy": 0.199}, "volume_above_measured_percent": -0.2, "magnetic_order": "antiferromagnetic"}, {"method": "revTPSS", "program": "VASP 6.6.1", "notes": ["In our tests this functional took one or more elements, which it isn't run on, to energies that seem too low by over 0.1 eV per atom. A compound could do the same."], "values": {"formation energy": -1.101}, "minus_measured": {"formation energy": 0.407}, "volume_above_measured_percent": 0.8, "magnetic_order": "antiferromagnetic"}, {"method": "r²SCAN", "program": "our DFT code", "values": {"formation energy": -1.41, "cohesive energy": 4.57}, "minus_measured": {"formation energy": 0.098, "cohesive energy": 0.12}, "volume_above_measured_percent": -0.4, "magnetic_order": "antiferromagnetic", "vCPU_hours": 0.44, "longest_run": "Our DFT code, r²SCAN single point (24 atoms, 144 k-points, spin-polarised): 65 s on 4 vCPUs (Intel Xeon Platinum 8375C)"}, {"method": "r²SCAN", "program": "VASP 6.6.1", "values": {"formation energy": -1.411, "cohesive energy": 4.54}, "minus_measured": {"formation energy": 0.097, "cohesive energy": 0.09}, "volume_above_measured_percent": -0.6, "magnetic_order": "antiferromagnetic"}, {"method": "r²SCAN", "program": "ABINIT 10.8.3", "notes": ["With this program's PAW files, the formation energies of some oxides, nitrides and fluorides lay 0.04 to 0.07 eV per atom from another program's in tests."], "values": {"formation energy": -1.393}, "minus_measured": {"formation energy": 0.115}, "volume_above_measured_percent": -0.5, "magnetic_order": "antiferromagnetic"}, {"method": "r²SCAN+D3", "program": "our DFT code", "values": {"formation energy": -1.434}, "minus_measured": {"formation energy": 0.074}, "volume_above_measured_percent": -1.8, "magnetic_order": "antiferromagnetic", "vCPU_hours": 0.44, "longest_run": "Our DFT code, r²SCAN+D3 single point with band energies (24 atoms, 144 k-points, bands at 28 k-points, spin-polarised): 24 s on 16 vCPUs (AMD EPYC)"}, {"method": "r²SCAN+D4", "program": "our DFT code", "values": {"formation energy": -1.453}, "minus_measured": {"formation energy": 0.055}, "volume_above_measured_percent": -1.7, "magnetic_order": "antiferromagnetic", "vCPU_hours": 0.53, "longest_run": "Our DFT code, r²SCAN+D4 single point with band energies (24 atoms, 144 k-points, bands at 28 k-points, spin-polarised): 39 s on 16 vCPUs (Intel Xeon)"}, {"method": "r²SCAN+rVV10", "program": "our DFT code", "values": {"formation energy": -1.461, "cohesive energy": 4.69}, "minus_measured": {"formation energy": 0.047, "cohesive energy": 0.24}, "volume_above_measured_percent": -2.2, "magnetic_order": "antiferromagnetic", "vCPU_hours": 0.6, "longest_run": "Our DFT code, r²SCAN+rVV10 single point (24 atoms, 144 k-points, spin-polarised): 25 s on 16 vCPUs (Intel Xeon)"}], "functionals with a Hubbard U": [{"method": "PBE+U", "program": "our DFT code", "is_fitted_to_such_measurements": true, "notes": ["The reference energies of O₂, F₂, Cl₂ and each metal with a U, and most values of U, were fitted to measured formation enthalpies, which may have included this crystal's."], "values": {"formation energy": -1.587}, "minus_measured": {"formation energy": -0.079}, "volume_above_measured_percent": 6.4, "magnetic_order": "antiferromagnetic", "vCPU_hours": 0.39, "longest_run": "Our DFT code, PBE+U single point (12 atoms, 288 k-points, spin-polarised): 19 s on 4 vCPUs (Intel Xeon)"}, {"method": "r²SCAN+U", "program": "our DFT code", "is_fitted_to_such_measurements": true, "notes": ["The reference energies of O₂, F₂, Cl₂ and each metal with a U, and most values of U, were fitted to measured formation enthalpies, which may have included this crystal's."], "values": {"formation energy": -1.521}, "minus_measured": {"formation energy": -0.013}, "volume_above_measured_percent": 0.3, "magnetic_order": "antiferromagnetic", "vCPU_hours": 0.44, "longest_run": "Our DFT code, r²SCAN+U single point with band energies (24 atoms, 144 k-points, bands at 73 k-points, spin-polarised): 1.9 min on 4 vCPUs (Intel Xeon Platinum 8375C)"}], "hybrid functionals": [{"method": "B3LYP", "program": "our DFT code", "values": {"formation energy": -1.427}, "minus_measured": {"formation energy": 0.081}, "volume_above_measured_percent": 4.5, "magnetic_order": "antiferromagnetic", "vCPU_hours": 2.7, "longest_run": "Our DFT code, B3LYP single point (24 atoms, 24 k-points, spin-polarised): 1.8 min on 16 vCPUs (AMD EPYC)"}, {"method": "HSE06", "program": "our DFT code", "values": {"formation energy": -1.499}, "minus_measured": {"formation energy": 0.009}, "volume_above_measured_percent": 1.6, "magnetic_order": "antiferromagnetic", "vCPU_hours": 3.4, "longest_run": "Our DFT code, HSE06 single point (24 atoms, 24 k-points, spin-polarised): 3.2 min on 16 vCPUs (Intel Xeon)", "notes_on_the_results": {"notes": ["Its formation energy is from fcc Ni (space group Fm-3m, antiferromagnetic in the lowest state that our search found in HSE06, unlike the real metal), orthorhombic S₈ (space group Fddd) and O₂ molecules."]}}, {"method": "HSE06+D3", "program": "our DFT code", "caution": "Some of these results are doubtful; see the notes after them.", "values": {"formation energy": -1.531}, "minus_measured": {"formation energy": -0.023}, "volume_above_measured_percent": -1.5, "magnetic_order": "antiferromagnetic", "vCPU_hours": 3.1, "longest_run": "Our DFT code, HSE06+D3 relaxation (12 atoms, 48 k-points, spin-polarised, 6 steps): 2.1 min on 16 vCPUs (Intel Xeon)", "notes_on_the_results": {"notes": ["D3's coefficients change steeply with this crystal's size, which may have given it a false cell, energy, modulus or magnetic order."]}}, {"method": "HSEsol", "program": "our DFT code", "values": {"formation energy": -1.568}, "minus_measured": {"formation energy": -0.06}, "volume_above_measured_percent": -2.4, "magnetic_order": "antiferromagnetic", "vCPU_hours": 8.7, "longest_run": "Our DFT code, HSEsol single point with band energies (24 atoms, 36 k-points, bands at 4 k-points, spin-polarised): 8.4 min on 16 vCPUs (Intel Xeon)"}, {"method": "PBE0", "program": "our DFT code", "values": {"formation energy": -1.506}, "minus_measured": {"formation energy": 0.002}, "volume_above_measured_percent": 1.4, "magnetic_order": "antiferromagnetic", "vCPU_hours": 2.5, "longest_run": "Our DFT code, PBE0 relaxation (24 atoms, 24 k-points, spin-polarised, 7 steps): 2.1 min on 16 vCPUs (Intel Xeon)", "notes_on_the_results": {"notes": ["Its formation energy is from fcc Ni (space group Fm-3m, antiferromagnetic in the lowest state that our search found in PBE0, unlike the real metal), orthorhombic S₈ (space group Fddd) and O₂ molecules."]}}, {"method": "r²SCAN0", "program": "our DFT code", "values": {"formation energy": -1.717}, "minus_measured": {"formation energy": -0.209}, "volume_above_measured_percent": -1.2, "magnetic_order": "antiferromagnetic", "vCPU_hours": 4.3, "longest_run": "Our DFT code, r²SCAN0 single point (24 atoms, 24 k-points, spin-polarised): 5.8 min on 16 vCPUs (AMD EPYC)", "notes_on_the_results": {"notes": ["Its formation energy is from fcc Ni (space group Fm-3m, antiferromagnetic in the lowest state that our search found in r²SCAN0, unlike the real metal), orthorhombic S₈ (space group Fddd) and O₂ molecules."]}}, {"method": "r²SCANh", "program": "our DFT code", "values": {"formation energy": -1.544}, "minus_measured": {"formation energy": -0.036}, "volume_above_measured_percent": -0.8, "magnetic_order": "antiferromagnetic", "vCPU_hours": 2.2, "longest_run": "Our DFT code, r²SCANh single point (24 atoms, 24 k-points, spin-polarised): 93 s on 16 vCPUs (AMD EPYC)"}], "the RPA": [{"method": "RPA", "program": "VASP 6.6.1", "structure_from": "r²SCAN+U", "magnetic_order_of_its_ground_state": "antiferromagnetic", "qualified_as": {"formation energy": "from ferromagnetic fcc Ni and O₂ molecules"}, "uncertainty_of_the_calculation": {"formation energy": 0.04, "cohesive energy": 0.11}, "notes": ["In our tests on six magnetic compounds with O, S or F and no f element, VASP's RPA missed the measured formation enthalpies by 0.05 eV per atom on average (r²SCAN by 0.08), and bound NiO 0.12 too weakly.", "The RPA's orbitals, r²SCAN's and not PBEsol's, were chosen here partly because they matched measured energies and volumes slightly better, in tests that may have included this crystal."], "values": {"formation energy": -1.37, "cohesive energy": 4.17}, "minus_measured": {"formation energy": 0.14, "cohesive energy": -0.28}}]}, "without_a_value": [{"methods": ["SCAN in VASP"], "why": "Our set-up doesn't run it."}, {"methods": ["AM05 in VASP"], "why": "It ran, and gave no value of this that we count. Its report says: Elemental S couldn't be calculated in AM05, so there is no formation energy."}, {"methods": ["r²SCAN-L in VASP"], "why": "Our set-up doesn't run it."}, {"methods": ["OFR2 in VASP"], "why": "Our set-up doesn't run it."}, {"methods": ["AFQMC on cohesion"], "why": "Our set-up doesn't run it: This set-up of AFQMC has no energy for a free atom of Ni."}, {"methods": ["diffusion Monte Carlo on cohesion"], "why": "Our set-up doesn't run it: As it's set up here, diffusion Monte Carlo takes only an insulator without moments, and this crystal isn't one."}]}